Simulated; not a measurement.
{"formula": "Ni", "space_group": "Fm-3m", "property": "Sommerfeld coefficient", "units": {"Sommerfeld coefficient": "mJ/(mol K²)"}, "notes": ["A measured coefficient includes the enhancement of the electrons' mass by phonons and by spin fluctuations.", "The measured volume is a single paper's, mostly at room temperature, and other papers' can differ from it by 1 or 2%.", "A value from a ground state's bands leaves out spin–orbit coupling.", "The starting structure is a measured one from the Crystallography Open Database, with 1 atom in the primitive cell.", "Each ground state has the lowest of a few collinear magnetic orders, which needn't be the real crystal's.", "A method without structure_from relaxed the crystal itself. Its time sums all of its runs on this crystal, with any search of magnetic orders. A method with structure_from starts from that ground state, whose runs its time leaves out, and so does one with relaxed_again_from, which then relaxes the crystal by its own method. Runs on elements and free atoms, which many crystals share, are mostly left out too. Machines differ, so like runs' times can differ severalfold. K-points are counted before symmetry."], "measured": [{"quantity": "Sommerfeld coefficient", "value": 7.04, "conditions": "from the low-temperature heat capacity", "source": "quoted on the web site physics.rutgers.edu"}], "calculated": {"the local density approximation": [{"method": "LDA's bands alone, averaged over about 0.1 eV", "program": "our DFT code", "qualified_as": {"Sommerfeld coefficient": "in its own ferromagnetic order"}, "values": {"Sommerfeld coefficient": 3.95}, "minus_measured": {"Sommerfeld coefficient": -3.09}, "volume_above_measured_percent": -8.3, "magnetic_order": "ferromagnetic", "vCPU_hours": 0.12, "longest_run": "Our DFT code, LDA single point (4 atoms, 1,728 k-points, spin-polarised, light settings): 26 s on 4 vCPUs (AMD EPYC)"}], "GGAs": [{"method": "AM05's bands alone, averaged over about 0.1 eV", "program": "VASP 6.6.1", "qualified_as": {"Sommerfeld coefficient": "in its own ferromagnetic order"}, "values": {"Sommerfeld coefficient": 4.0}, "minus_measured": {"Sommerfeld coefficient": -3.04}, "volume_above_measured_percent": -5.3, "magnetic_order": "ferromagnetic"}, {"method": "BLYP's bands alone, averaged over about 0.1 eV", "program": "our DFT code", "qualified_as": {"Sommerfeld coefficient": "in its own ferromagnetic order"}, "values": {"Sommerfeld coefficient": 4.23}, "minus_measured": {"Sommerfeld coefficient": -2.81}, "volume_above_measured_percent": 4.6, "magnetic_order": "ferromagnetic", "vCPU_hours": 0.26, "longest_run": "Our DFT code, BLYP single point (4 atoms, 1,728 k-points, spin-polarised, light settings): 27 s on 16 vCPUs (AMD EPYC)"}, {"method": "PBE's bands alone, averaged over about 0.1 eV", "program": "our DFT code", "qualified_as": {"Sommerfeld coefficient": "in its own ferromagnetic order"}, "values": {"Sommerfeld coefficient": 4.0}, "minus_measured": {"Sommerfeld coefficient": -3.04}, "volume_above_measured_percent": -0.5, "magnetic_order": "ferromagnetic", "vCPU_hours": 0.19, "longest_run": "Our DFT code, PBE single point (4 atoms, 1,728 k-points, spin-polarised, light settings): 25 s on 4 vCPUs (Intel Xeon)"}, {"method": "PBEsol's bands alone, averaged over about 0.1 eV", "program": "our DFT code", "qualified_as": {"Sommerfeld coefficient": "in its own ferromagnetic order"}, "values": {"Sommerfeld coefficient": 3.93}, "minus_measured": {"Sommerfeld coefficient": -3.11}, "volume_above_measured_percent": -5.1, "magnetic_order": "ferromagnetic", "vCPU_hours": 0.13, "longest_run": "Our DFT code, PBEsol single point (4 atoms, 1,728 k-points, spin-polarised, light settings): 13 s on 16 vCPUs (AMD EPYC)"}, {"method": "revPBE's bands alone, averaged over about 0.1 eV", "program": "our DFT code", "qualified_as": {"Sommerfeld coefficient": "in its own ferromagnetic order"}, "values": {"Sommerfeld coefficient": 4.03}, "minus_measured": {"Sommerfeld coefficient": -3.01}, "volume_above_measured_percent": 1.6, "magnetic_order": "ferromagnetic", "vCPU_hours": 0.2, "longest_run": "Our DFT code, revPBE single point (4 atoms, 1,728 k-points, spin-polarised, light settings): 14 s on 16 vCPUs (AMD EPYC)"}, {"method": "RPBE's bands alone, averaged over about 0.1 eV", "program": "our DFT code", "qualified_as": {"Sommerfeld coefficient": "in its own ferromagnetic order"}, "values": {"Sommerfeld coefficient": 4.04}, "minus_measured": {"Sommerfeld coefficient": -3.0}, "volume_above_measured_percent": 2.5, "magnetic_order": "ferromagnetic", "vCPU_hours": 0.23, "longest_run": "Our DFT code, RPBE relaxation (1 atom, 20×20×20 k-mesh, spin-polarised, 5 steps): 17 s on 4 vCPUs (Intel Xeon)"}], "GGAs with dispersion forces": [{"method": "BEEF-vdW's bands alone, averaged over about 0.1 eV", "program": "VASP 6.6.1", "qualified_as": {"Sommerfeld coefficient": "in its own ferromagnetic order"}, "values": {"Sommerfeld coefficient": 3.95}, "minus_measured": {"Sommerfeld coefficient": -3.09}, "volume_above_measured_percent": 1.9, "magnetic_order": "ferromagnetic"}, {"method": "optB86b-vdW's bands alone, averaged over about 0.1 eV", "program": "VASP 6.6.1", "qualified_as": {"Sommerfeld coefficient": "in its own ferromagnetic order"}, "values": {"Sommerfeld coefficient": 3.94}, "minus_measured": {"Sommerfeld coefficient": -3.1}, "volume_above_measured_percent": -2.9, "magnetic_order": "ferromagnetic"}, {"method": "optB88-vdW's bands alone, averaged over about 0.1 eV", "program": "VASP 6.6.1", "qualified_as": {"Sommerfeld coefficient": "in its own ferromagnetic order"}, "values": {"Sommerfeld coefficient": 4.05}, "minus_measured": {"Sommerfeld coefficient": -2.99}, "volume_above_measured_percent": -1.0, "magnetic_order": "ferromagnetic"}, {"method": "PBE+D3's bands alone, averaged over about 0.1 eV", "program": "our DFT code", "qualified_as": {"Sommerfeld coefficient": "in its own ferromagnetic order"}, "values": {"Sommerfeld coefficient": 3.88}, "minus_measured": {"Sommerfeld coefficient": -3.16}, "volume_above_measured_percent": -3.9, "magnetic_order": "ferromagnetic", "vCPU_hours": 0.17, "longest_run": "Our DFT code, PBE+D3 single point (4 atoms, 1,728 k-points, spin-polarised, light settings): 14 s on 4 vCPUs (AMD EPYC)"}, {"method": "rev-vdW-DF2's bands alone, averaged over about 0.1 eV", "program": "VASP 6.6.1", "qualified_as": {"Sommerfeld coefficient": "in its own ferromagnetic order"}, "values": {"Sommerfeld coefficient": 4.03}, "minus_measured": {"Sommerfeld coefficient": -3.01}, "volume_above_measured_percent": -2.6, "magnetic_order": "ferromagnetic"}, {"method": "revPBE+D3's bands alone, averaged over about 0.1 eV", "program": "our DFT code", "qualified_as": {"Sommerfeld coefficient": "in its own ferromagnetic order"}, "values": {"Sommerfeld coefficient": 3.78}, "minus_measured": {"Sommerfeld coefficient": -3.26}, "volume_above_measured_percent": -5.1, "magnetic_order": "ferromagnetic", "vCPU_hours": 0.19, "longest_run": "Our DFT code, revPBE+D3 single point (4 atoms, 1,372 k-points, spin-polarised, light settings): 18 s on 4 vCPUs (Intel Xeon)"}, {"method": "rVV10's bands alone, averaged over about 0.1 eV", "program": "VASP 6.6.1", "qualified_as": {"Sommerfeld coefficient": "in its own ferromagnetic order"}, "values": {"Sommerfeld coefficient": 4.04}, "minus_measured": {"Sommerfeld coefficient": -3.0}, "volume_above_measured_percent": 1.1, "magnetic_order": "ferromagnetic"}, {"method": "vdW-DF-cx's bands alone, averaged over about 0.1 eV", "program": "VASP 6.6.1", "qualified_as": {"Sommerfeld coefficient": "in its own ferromagnetic order"}, "values": {"Sommerfeld coefficient": 3.9}, "minus_measured": {"Sommerfeld coefficient": -3.14}, "volume_above_measured_percent": -4.3, "magnetic_order": "ferromagnetic"}, {"method": "vdW-DF2's bands alone, averaged over about 0.1 eV", "program": "VASP 6.6.1", "qualified_as": {"Sommerfeld coefficient": "in its own ferromagnetic order"}, "values": {"Sommerfeld coefficient": 4.32}, "minus_measured": {"Sommerfeld coefficient": -2.72}, "volume_above_measured_percent": 7.9, "magnetic_order": "ferromagnetic"}, {"method": "vdW-DF3-opt2's bands alone, averaged over about 0.1 eV", "program": "VASP 6.6.1", "qualified_as": {"Sommerfeld coefficient": "in its own ferromagnetic order"}, "values": {"Sommerfeld coefficient": 3.97}, "minus_measured": {"Sommerfeld coefficient": -3.07}, "volume_above_measured_percent": -2.8, "magnetic_order": "ferromagnetic"}], "meta-GGAs": [{"method": "LAK's bands alone, averaged over about 0.1 eV", "program": "VASP 6.6.1", "qualified_as": {"Sommerfeld coefficient": "in its own ferromagnetic order"}, "values": {"Sommerfeld coefficient": 2.49}, "minus_measured": {"Sommerfeld coefficient": -4.55}, "volume_above_measured_percent": 2.5, "magnetic_order": "ferromagnetic"}, {"method": "MS2's bands alone, averaged over about 0.1 eV", "program": "VASP 6.6.1", "qualified_as": {"Sommerfeld coefficient": "in its own ferromagnetic order"}, "values": {"Sommerfeld coefficient": 2.5}, "minus_measured": {"Sommerfeld coefficient": -4.54}, "volume_above_measured_percent": -4.4, "magnetic_order": "ferromagnetic"}, {"method": "OFR2's bands alone, averaged over about 0.1 eV", "program": "VASP 6.6.1", "qualified_as": {"Sommerfeld coefficient": "in its own ferromagnetic order"}, "values": {"Sommerfeld coefficient": 3.28}, "minus_measured": {"Sommerfeld coefficient": -3.76}, "volume_above_measured_percent": -4.9, "magnetic_order": "ferromagnetic"}, {"method": "revTPSS's bands alone, averaged over about 0.1 eV", "program": "VASP 6.6.1", "qualified_as": {"Sommerfeld coefficient": "in its own ferromagnetic order"}, "values": {"Sommerfeld coefficient": 3.27}, "minus_measured": {"Sommerfeld coefficient": -3.77}, "volume_above_measured_percent": -5.5, "magnetic_order": "ferromagnetic"}, {"method": "r²SCAN's bands alone, averaged over about 0.1 eV", "program": "our DFT code", "qualified_as": {"Sommerfeld coefficient": "in its own ferromagnetic order"}, "values": {"Sommerfeld coefficient": 2.78}, "minus_measured": {"Sommerfeld coefficient": -4.26}, "volume_above_measured_percent": -3.8, "magnetic_order": "ferromagnetic", "vCPU_hours": 0.26, "longest_run": "Our DFT code, r²SCAN relaxation (2 atoms, 10,976 k-points, spin-polarised, 5 steps): 27 s on 16 vCPUs (Intel Xeon)"}, {"method": "r²SCAN's bands alone, averaged over about 0.1 eV", "program": "VASP 6.6.1", "qualified_as": {"Sommerfeld coefficient": "in its own ferromagnetic order"}, "values": {"Sommerfeld coefficient": 2.74}, "minus_measured": {"Sommerfeld coefficient": -4.3}, "volume_above_measured_percent": -4.0, "magnetic_order": "ferromagnetic"}, {"method": "r²SCAN+D3's bands alone, averaged over about 0.1 eV", "program": "our DFT code", "qualified_as": {"Sommerfeld coefficient": "in its own ferromagnetic order"}, "values": {"Sommerfeld coefficient": 2.74}, "minus_measured": {"Sommerfeld coefficient": -4.3}, "volume_above_measured_percent": -5.3, "magnetic_order": "ferromagnetic", "vCPU_hours": 0.19, "longest_run": "Our DFT code, r²SCAN+D3 relaxation (2 atoms, 4,000 k-points, spin-polarised, 5 steps): 21 s on 4 vCPUs (AMD EPYC)"}, {"method": "r²SCAN+D4's bands alone, averaged over about 0.1 eV", "program": "our DFT code", "qualified_as": {"Sommerfeld coefficient": "in its own ferromagnetic order"}, "values": {"Sommerfeld coefficient": 2.76}, "minus_measured": {"Sommerfeld coefficient": -4.28}, "volume_above_measured_percent": -4.7, "magnetic_order": "ferromagnetic", "vCPU_hours": 0.17, "longest_run": "Our DFT code, r²SCAN+D4 relaxation (2 atoms, 4,000 k-points, spin-polarised, 5 steps): 21 s on 4 vCPUs (AMD EPYC)"}, {"method": "r²SCAN+rVV10's bands alone, averaged over about 0.1 eV", "program": "our DFT code", "qualified_as": {"Sommerfeld coefficient": "in its own ferromagnetic order"}, "values": {"Sommerfeld coefficient": 2.74}, "minus_measured": {"Sommerfeld coefficient": -4.3}, "volume_above_measured_percent": -4.9, "magnetic_order": "ferromagnetic", "vCPU_hours": 0.25, "longest_run": "Our DFT code, r²SCAN+rVV10 relaxation (1 atom, 20×20×20 k-mesh, spin-polarised, 5 steps): 32 s on 4 vCPUs (Intel Xeon)"}]}, "without_a_value": [{"methods": ["PBE+U in our DFT code"], "why": "Our set-up doesn't run it: PBE+U's Hubbard U and elements' energies were fitted to oxides, and don't hold in an alloy."}, {"methods": ["SCAN in VASP"], "why": "Our set-up doesn't run it."}]}